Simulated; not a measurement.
{"formula": "RbInS2", "space_group": "C2/c", "property": "cell", "units": {"volume": "Å³ per atom", "a": "Å", "b": "Å", "c": "Å", "β": "degrees"}, "notes": ["The measured volume is a single paper's, mostly at room temperature, and other papers' can differ from it by 1 or 2%.", "A calculated cell leaves out zero-point and thermal expansion, unless its method names them.", "The starting structure is a measured one from the Crystallography Open Database, with 32 atoms in the primitive cell.", "The measured cell has been carried to the calculated one's setting, which needn't be its paper's.", "A method without structure_from relaxed the crystal itself. Its time sums all of its runs on this crystal, with any search of magnetic orders. A method with structure_from starts from that ground state, whose runs its time leaves out, and so does one with relaxed_again_from, which then relaxes the crystal by its own method. Runs on elements and free atoms, which many crystals share, are mostly left out too. Machines differ, so like runs' times can differ severalfold. K-points are counted before symmetry."], "measured": [{"quantity": "volume", "value": 29.33, "conditions": "at an unlisted temperature", "source": "Huang et al., Journal of Solid State Chemistry 178, 2128, 2005; COD 1535651"}, {"quantity": "a", "value": 11.065, "conditions": "at an unlisted temperature", "source": "Huang et al., Journal of Solid State Chemistry 178, 2128, 2005; COD 1535651"}, {"quantity": "b", "value": 11.064, "conditions": "at an unlisted temperature", "source": "Huang et al., Journal of Solid State Chemistry 178, 2128, 2005; COD 1535651"}, {"quantity": "c", "value": 15.58, "conditions": "at an unlisted temperature", "source": "Huang et al., Journal of Solid State Chemistry 178, 2128, 2005; COD 1535651"}, {"quantity": "β", "value": 100.24, "conditions": "at an unlisted temperature", "source": "Huang et al., Journal of Solid State Chemistry 178, 2128, 2005; COD 1535651"}], "calculated": {"the local density approximation": [{"method": "LDA", "program": "our DFT code", "values": {"volume": 27.89, "a": 10.899, "b": 10.899, "c": 15.265, "β": 100.17}, "minus_measured": {"volume": -1.44, "a": -0.166, "b": -0.165, "c": -0.315, "β": -0.07}, "volume_above_measured_percent": -4.9, "vCPU_hours": 0.46, "longest_run": "Our DFT code, LDA single point with band energies (32 atoms, 16 k-points, bands at 15 k-points): 34 s on 16 vCPUs (Intel Xeon)"}], "GGAs": [{"method": "AM05", "program": "VASP 6.6.1", "values": {"volume": 30.24, "a": 11.186, "b": 11.186, "c": 15.72, "β": 100.27}, "minus_measured": {"volume": 0.91, "a": 0.121, "b": 0.122, "c": 0.14, "β": 0.03}, "volume_above_measured_percent": 3.1}, {"method": "BLYP", "program": "our DFT code", "values": {"volume": 33.16, "a": 11.572, "b": 11.572, "c": 16.112, "β": 100.41}, "minus_measured": {"volume": 3.83, "a": 0.507, "b": 0.508, "c": 0.532, "β": 0.17}, "volume_above_measured_percent": 13.1, "vCPU_hours": 0.32, "longest_run": "Our DFT code, BLYP single point (32 atoms, 12 k-points, spin-polarised): 28 s on 4 vCPUs (AMD EPYC)"}, {"method": "PBE", "program": "VASP 6.6.1", "values": {"volume": 31.21, "a": 11.314, "b": 11.314, "c": 15.86, "β": 100.3}, "minus_measured": {"volume": 1.88, "a": 0.249, "b": 0.25, "c": 0.28, "β": 0.06}, "volume_above_measured_percent": 6.4}, {"method": "PBE", "program": "our DFT code", "values": {"volume": 31.22, "a": 11.315, "b": 11.315, "c": 15.86, "β": 100.3}, "minus_measured": {"volume": 1.89, "a": 0.25, "b": 0.251, "c": 0.28, "β": 0.06}, "volume_above_measured_percent": 6.4, "vCPU_hours": 0.42, "longest_run": "Our DFT code, PBE single point (32 atoms, 12 k-points, spin-polarised): 28 s on 4 vCPUs (AMD EPYC)"}, {"method": "PBEsol", "program": "our DFT code", "values": {"volume": 29.34, "a": 11.077, "b": 11.077, "c": 15.558, "β": 100.33}, "minus_measured": {"volume": 0.01, "a": 0.012, "b": 0.013, "c": -0.022, "β": 0.09}, "volume_above_measured_percent": 0.1, "vCPU_hours": 0.8, "longest_run": "Our DFT code, PBEsol relaxation (32 atoms, 12 k-points, 5 steps): 43 s on 16 vCPUs (Intel Xeon)"}, {"method": "PBEsol", "program": "VASP 6.6.1", "values": {"volume": 29.35, "a": 11.079, "b": 11.079, "c": 15.553, "β": 100.29}, "minus_measured": {"volume": 0.02, "a": 0.014, "b": 0.015, "c": -0.027, "β": 0.05}, "volume_above_measured_percent": 0.1}, {"method": "revPBE", "program": "our DFT code", "values": {"volume": 32.86, "a": 11.496, "b": 11.495, "c": 16.171, "β": 100.24}, "minus_measured": {"volume": 3.53, "a": 0.431, "b": 0.431, "c": 0.591, "β": 0.0}, "volume_above_measured_percent": 12.0, "vCPU_hours": 0.3, "longest_run": "Our DFT code, revPBE single point (32 atoms, 12 k-points, spin-polarised): 28 s on 4 vCPUs (AMD EPYC)"}, {"method": "RPBE", "program": "our DFT code", "values": {"volume": 33.3, "a": 11.544, "b": 11.544, "c": 16.25, "β": 100.22}, "minus_measured": {"volume": 3.97, "a": 0.479, "b": 0.48, "c": 0.67, "β": -0.02}, "volume_above_measured_percent": 13.5, "vCPU_hours": 0.3, "longest_run": "Our DFT code, RPBE single point with band energies (32 atoms, 12 k-points, bands at 37 k-points): 28 s on 16 vCPUs (Intel Xeon)"}], "GGAs with dispersion forces": [{"method": "BEEF-vdW", "program": "VASP 6.6.1", "values": {"volume": 31.67, "a": 11.353, "b": 11.353, "c": 15.981, "β": 100.25}, "minus_measured": {"volume": 2.34, "a": 0.288, "b": 0.289, "c": 0.401, "β": 0.01}, "volume_above_measured_percent": 8.0}, {"method": "optB86b-vdW", "program": "VASP 6.6.1", "values": {"volume": 29.65, "a": 11.1, "b": 11.101, "c": 15.648, "β": 100.24}, "minus_measured": {"volume": 0.32, "a": 0.035, "b": 0.037, "c": 0.068, "β": 0.0}, "volume_above_measured_percent": 1.1}, {"method": "optB88-vdW", "program": "VASP 6.6.1", "values": {"volume": 29.97, "a": 11.154, "b": 11.155, "c": 15.669, "β": 100.28}, "minus_measured": {"volume": 0.64, "a": 0.089, "b": 0.091, "c": 0.089, "β": 0.04}, "volume_above_measured_percent": 2.2}, {"method": "PBE+D3", "program": "our DFT code", "values": {"volume": 29.65, "a": 11.1, "b": 11.1, "c": 15.651, "β": 100.22}, "minus_measured": {"volume": 0.32, "a": 0.035, "b": 0.036, "c": 0.071, "β": -0.02}, "volume_above_measured_percent": 1.1, "vCPU_hours": 0.59, "longest_run": "Our DFT code, PBE+D3 single point with band energies (32 atoms, 12 k-points, bands at 8 k-points): 29 s on 16 vCPUs (Intel Xeon)"}, {"method": "rev-vdW-DF2", "program": "VASP 6.6.1", "values": {"volume": 29.74, "a": 11.121, "b": 11.121, "c": 15.642, "β": 100.27}, "minus_measured": {"volume": 0.41, "a": 0.056, "b": 0.057, "c": 0.062, "β": 0.03}, "volume_above_measured_percent": 1.4}, {"method": "revPBE+D3", "program": "our DFT code", "values": {"volume": 29.78, "a": 11.078, "b": 11.077, "c": 15.774, "β": 100.1}, "minus_measured": {"volume": 0.45, "a": 0.013, "b": 0.013, "c": 0.194, "β": -0.14}, "volume_above_measured_percent": 1.5, "vCPU_hours": 0.31, "longest_run": "Our DFT code, revPBE+D3 single point (32 atoms, 12 k-points, spin-polarised): 28 s on 4 vCPUs (AMD EPYC)"}, {"method": "rVV10", "program": "VASP 6.6.1", "values": {"volume": 30.18, "a": 11.192, "b": 11.192, "c": 15.674, "β": 100.29}, "minus_measured": {"volume": 0.85, "a": 0.127, "b": 0.128, "c": 0.094, "β": 0.05}, "volume_above_measured_percent": 2.9}, {"method": "vdW-DF-cx", "program": "VASP 6.6.1", "values": {"volume": 29.53, "a": 11.074, "b": 11.074, "c": 15.662, "β": 100.2}, "minus_measured": {"volume": 0.2, "a": 0.009, "b": 0.01, "c": 0.082, "β": -0.04}, "volume_above_measured_percent": 0.7}, {"method": "vdW-DF2", "program": "VASP 6.6.1", "values": {"volume": 32.24, "a": 11.466, "b": 11.465, "c": 15.959, "β": 100.38}, "minus_measured": {"volume": 2.91, "a": 0.401, "b": 0.401, "c": 0.379, "β": 0.14}, "volume_above_measured_percent": 9.9}, {"method": "vdW-DF3-opt2", "program": "VASP 6.6.1", "values": {"volume": 29.42, "a": 11.082, "b": 11.082, "c": 15.582, "β": 100.28}, "minus_measured": {"volume": 0.09, "a": 0.017, "b": 0.018, "c": 0.002, "β": 0.04}, "volume_above_measured_percent": 0.3}], "meta-GGAs": [{"method": "LAK", "program": "VASP 6.6.1", "values": {"volume": 30.5, "a": 11.265, "b": 11.265, "c": 15.643, "β": 100.49}, "minus_measured": {"volume": 1.17, "a": 0.2, "b": 0.201, "c": 0.063, "β": 0.25}, "volume_above_measured_percent": 4.0}, {"method": "MS2", "program": "VASP 6.6.1", "values": {"volume": 29.98, "a": 11.164, "b": 11.164, "c": 15.645, "β": 100.29}, "minus_measured": {"volume": 0.65, "a": 0.099, "b": 0.1, "c": 0.065, "β": 0.05}, "volume_above_measured_percent": 2.2}, {"method": "revTPSS", "program": "VASP 6.6.1", "values": {"volume": 30.48, "a": 11.206, "b": 11.206, "c": 15.786, "β": 100.24}, "minus_measured": {"volume": 1.15, "a": 0.141, "b": 0.142, "c": 0.206, "β": 0.0}, "volume_above_measured_percent": 3.9}, {"method": "r²SCAN", "program": "our DFT code", "values": {"volume": 30.18, "a": 11.177, "b": 11.177, "c": 15.716, "β": 100.31}, "minus_measured": {"volume": 0.85, "a": 0.112, "b": 0.113, "c": 0.136, "β": 0.07}, "volume_above_measured_percent": 2.9, "vCPU_hours": 0.61, "longest_run": "Our DFT code, r²SCAN single point with band energies (32 atoms, 12 k-points, bands at 15 k-points): 43 s on 16 vCPUs (Intel Xeon)"}, {"method": "r²SCAN", "program": "VASP 6.6.1", "values": {"volume": 30.21, "a": 11.181, "b": 11.181, "c": 15.715, "β": 100.26}, "minus_measured": {"volume": 0.88, "a": 0.116, "b": 0.117, "c": 0.135, "β": 0.02}, "volume_above_measured_percent": 3.0}, {"method": "r²SCAN", "program": "ABINIT 10.8.3", "values": {"volume": 30.31, "a": 11.192, "b": 11.192, "c": 15.739, "β": 100.24}, "minus_measured": {"volume": 0.98, "a": 0.127, "b": 0.128, "c": 0.159, "β": 0.0}, "volume_above_measured_percent": 3.4}, {"method": "r²SCAN+D3", "program": "our DFT code", "values": {"volume": 29.48, "a": 11.088, "b": 11.088, "c": 15.597, "β": 100.27}, "minus_measured": {"volume": 0.15, "a": 0.023, "b": 0.024, "c": 0.017, "β": 0.03}, "volume_above_measured_percent": 0.5, "vCPU_hours": 0.68, "longest_run": "Our DFT code, r²SCAN+D3 single point with band energies (32 atoms, 12 k-points, bands at 8 k-points): 36 s on 16 vCPUs (Intel Xeon)"}, {"method": "r²SCAN+D4", "program": "our DFT code", "values": {"volume": 29.74, "a": 11.123, "b": 11.123, "c": 15.641, "β": 100.36}, "minus_measured": {"volume": 0.41, "a": 0.058, "b": 0.059, "c": 0.061, "β": 0.12}, "volume_above_measured_percent": 1.4, "vCPU_hours": 0.48, "longest_run": "Our DFT code, r²SCAN+D4 single point (32 atoms, 12 k-points, spin-polarised): 21 s on 16 vCPUs (Intel Xeon)"}, {"method": "r²SCAN+rVV10", "program": "our DFT code", "values": {"volume": 29.43, "a": 11.079, "b": 11.079, "c": 15.595, "β": 100.26}, "minus_measured": {"volume": 0.1, "a": 0.014, "b": 0.015, "c": 0.015, "β": 0.02}, "volume_above_measured_percent": 0.3, "vCPU_hours": 0.76, "longest_run": "Our DFT code, r²SCAN+rVV10 single point with band energies (32 atoms, 12 k-points, bands at 15 k-points): 45 s on 16 vCPUs (Intel Xeon)"}], "hybrid functionals": [{"method": "B3LYP", "program": "our DFT code", "values": {"volume": 31.94, "a": 11.42, "b": 11.419, "c": 15.935, "β": 100.36}, "minus_measured": {"volume": 2.61, "a": 0.355, "b": 0.355, "c": 0.355, "β": 0.12}, "volume_above_measured_percent": 8.9, "vCPU_hours": 1.5, "longest_run": "Our DFT code, r²SCAN single point with band energies (32 atoms, 12 k-points, bands at 20 k-points): 56 s on 16 vCPUs (Intel Xeon)"}, {"method": "HSE06", "program": "our DFT code", "values": {"volume": 30.46, "a": 11.222, "b": 11.221, "c": 15.737, "β": 100.34}, "minus_measured": {"volume": 1.13, "a": 0.157, "b": 0.157, "c": 0.157, "β": 0.1}, "volume_above_measured_percent": 3.9, "vCPU_hours": 2.7, "longest_run": "Our DFT code, HSE06 relaxation (32 atoms, 9 k-points, 4 steps): 3.3 min on 32 vCPUs (Intel Xeon)"}, {"method": "HSE06", "program": "VASP 6.6.1", "values": {"volume": 30.49, "a": 11.23, "b": 11.23, "c": 15.726, "β": 100.32}, "minus_measured": {"volume": 1.16, "a": 0.165, "b": 0.166, "c": 0.146, "β": 0.08}, "volume_above_measured_percent": 3.9}, {"method": "HSE06+D3", "program": "our DFT code", "values": {"volume": 28.53, "a": 10.963, "b": 10.962, "c": 15.441, "β": 100.28}, "minus_measured": {"volume": -0.8, "a": -0.102, "b": -0.102, "c": -0.139, "β": 0.04}, "volume_above_measured_percent": -2.7, "vCPU_hours": 1.9, "longest_run": "Our DFT code, HSE06+D3 relaxation (32 atoms, 9 k-points, 5 steps): 99 s on 32 vCPUs (Intel Xeon)"}, {"method": "HSEsol", "program": "our DFT code", "values": {"volume": 29.19, "a": 11.059, "b": 11.058, "c": 15.526, "β": 100.3}, "minus_measured": {"volume": -0.14, "a": -0.006, "b": -0.006, "c": -0.054, "β": 0.06}, "volume_above_measured_percent": -0.5, "vCPU_hours": 6.6, "longest_run": "Our DFT code, HSEsol relaxation (32 atoms, 9 k-points, 5 steps): 8.7 min on 32 vCPUs (AMD EPYC)"}, {"method": "PBE0", "program": "our DFT code", "values": {"volume": 30.38, "a": 11.21, "b": 11.21, "c": 15.729, "β": 100.33}, "minus_measured": {"volume": 1.05, "a": 0.145, "b": 0.146, "c": 0.149, "β": 0.09}, "volume_above_measured_percent": 3.6, "vCPU_hours": 3.0, "longest_run": "Our DFT code, PBE0 relaxation (32 atoms, 9 k-points, 4 steps): 3.0 min on 32 vCPUs (Intel Xeon)"}, {"method": "r²SCAN0", "program": "our DFT code", "values": {"volume": 29.79, "a": 11.128, "b": 11.127, "c": 15.651, "β": 100.3}, "minus_measured": {"volume": 0.46, "a": 0.063, "b": 0.063, "c": 0.071, "β": 0.06}, "volume_above_measured_percent": 1.6, "vCPU_hours": 2.2, "longest_run": "Our DFT code, r²SCAN0 relaxation (32 atoms, 9 k-points, 4 steps): 2.0 min on 32 vCPUs (AMD EPYC)"}, {"method": "r²SCANh", "program": "our DFT code", "values": {"volume": 30.02, "a": 11.159, "b": 11.159, "c": 15.684, "β": 100.3}, "minus_measured": {"volume": 0.69, "a": 0.094, "b": 0.095, "c": 0.104, "β": 0.06}, "volume_above_measured_percent": 2.4, "vCPU_hours": 1.6, "longest_run": "Our DFT code, r²SCAN single point with band energies (32 atoms, 12 k-points, bands at 41 k-points): 82 s on 16 vCPUs (Intel Xeon)"}]}, "without_a_value": [{"methods": ["SCAN in VASP"], "why": "Our set-up doesn't run it."}, {"methods": ["r²SCAN-L in VASP"], "why": "Our set-up doesn't run it."}, {"methods": ["OFR2 in VASP"], "why": "Our set-up doesn't run it."}]}